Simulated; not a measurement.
{"formula": "Na", "space_group": "Im-3m", "property": "sound and Debye temperature", "units": {"Debye temperature": "K"}, "notes": ["The starting structure is a measured one from the Crystallography Open Database, with 1 atom in the primitive cell.", "A method without structure_from relaxed the crystal itself. Its time sums all of its runs on this crystal, with any search of magnetic orders. A method with structure_from starts from that ground state, whose runs its time leaves out, and so does one with relaxed_again_from, which then relaxes the crystal by its own method. Runs on elements and free atoms, which many crystals share, are mostly left out too. Machines differ, so like runs' times can differ severalfold. K-points are counted before symmetry."], "measured": [{"quantity": "Debye temperature", "value": 152, "conditions": "roughly, from the low-temperature heat capacity, on a sample partly transformed to the h.c.p. phase", "source": "Filby and Martin, Proceedings of the Royal Society of London, Series A, 1963"}], "calculated": {"the local density approximation": [{"method": "LDA, from the elastic constants", "program": "our DFT code", "structure_from": "LDA", "calculation": "Christoffel's equation for sound", "values": {"Debye temperature": 160}, "minus_measured": {"Debye temperature": 8}, "vCPU_hours": 0.014, "longest_run": "Our DFT code, LDA relaxation in a fixed cell for the elastic constants (1 atom, 23×23×23 k-mesh, 1 step): 7 s on 4 vCPUs (AMD EPYC)"}], "GGAs": [{"method": "AM05, from the elastic constants", "program": "VASP 6.6.1", "structure_from": "AM05", "calculation": "Christoffel's equation for sound", "values": {"Debye temperature": 151}, "minus_measured": {"Debye temperature": -1}}, {"method": "BLYP, from the elastic constants", "program": "our DFT code", "structure_from": "BLYP", "calculation": "Christoffel's equation for sound", "values": {"Debye temperature": 138}, "minus_measured": {"Debye temperature": -14}, "vCPU_hours": 0.027, "longest_run": "Our DFT code, BLYP relaxation in a fixed cell for the elastic constants (1 atom, 22×22×22 k-mesh, 1 step): 14 s on 4 vCPUs (Intel Xeon)"}, {"method": "PBE, from the elastic constants", "program": "our DFT code", "structure_from": "PBE", "calculation": "Christoffel's equation for sound", "values": {"Debye temperature": 152}, "minus_measured": {"Debye temperature": 0}, "vCPU_hours": 0.034, "longest_run": "Our DFT code, PBE relaxation in a fixed cell for the elastic constants (1 atom, 23×23×23 k-mesh, 1 step): 16 s on 4 vCPUs (Intel Xeon)"}, {"method": "PBEsol, from the elastic constants", "program": "our DFT code", "structure_from": "PBEsol", "calculation": "Christoffel's equation for sound", "values": {"Debye temperature": 154}, "minus_measured": {"Debye temperature": 2}, "vCPU_hours": 0.011, "longest_run": "Our DFT code, PBEsol relaxation in a fixed cell for the elastic constants (1 atom, 23×23×23 k-mesh, 1 step): 5 s on 4 vCPUs (AMD EPYC)"}, {"method": "revPBE, from the elastic constants", "program": "our DFT code", "structure_from": "revPBE", "calculation": "Christoffel's equation for sound", "values": {"Debye temperature": 148}, "minus_measured": {"Debye temperature": -4}, "vCPU_hours": 0.012, "longest_run": "Our DFT code, revPBE relaxation in a fixed cell for the elastic constants (1 atom, 22×22×22 k-mesh, 1 step): 6 s on 4 vCPUs (AMD EPYC)"}, {"method": "RPBE, from the elastic constants", "program": "our DFT code", "structure_from": "RPBE", "calculation": "Christoffel's equation for sound", "values": {"Debye temperature": 147}, "minus_measured": {"Debye temperature": -5}, "vCPU_hours": 0.013, "longest_run": "Our DFT code, RPBE relaxation in a fixed cell for the elastic constants (1 atom, 22×22×22 k-mesh, 1 step): 7 s on 4 vCPUs (AMD EPYC)"}], "GGAs with dispersion forces": [{"method": "BEEF-vdW, from the elastic constants", "program": "VASP 6.6.1", "structure_from": "BEEF-vdW", "calculation": "Christoffel's equation for sound", "values": {"Debye temperature": 130}, "minus_measured": {"Debye temperature": -22}}, {"method": "optB86b-vdW, from the elastic constants", "program": "VASP 6.6.1", "structure_from": "optB86b-vdW", "calculation": "Christoffel's equation for sound", "values": {"Debye temperature": 152}, "minus_measured": {"Debye temperature": 0}}, {"method": "optB88-vdW, from the elastic constants", "program": "VASP 6.6.1", "structure_from": "optB88-vdW", "calculation": "Christoffel's equation for sound", "values": {"Debye temperature": 150}, "minus_measured": {"Debye temperature": -2}}, {"method": "PBE+D3, from the elastic constants", "program": "our DFT code", "structure_from": "PBE+D3", "calculation": "Christoffel's equation for sound", "values": {"Debye temperature": 165}, "minus_measured": {"Debye temperature": 13}, "vCPU_hours": 0.024, "longest_run": "Our DFT code, PBE+D3 relaxation in a fixed cell for the elastic constants (1 atom, 23×23×23 k-mesh, 1 step): 17 s on 4 vCPUs (Intel Xeon)"}, {"method": "rev-vdW-DF2, from the elastic constants", "program": "VASP 6.6.1", "structure_from": "rev-vdW-DF2", "calculation": "Christoffel's equation for sound", "values": {"Debye temperature": 150}, "minus_measured": {"Debye temperature": -2}}, {"method": "revPBE+D3, from the elastic constants", "program": "our DFT code", "structure_from": "revPBE+D3", "calculation": "Christoffel's equation for sound", "values": {"Debye temperature": 168}, "minus_measured": {"Debye temperature": 16}, "vCPU_hours": 0.011, "longest_run": "Our DFT code, revPBE+D3 relaxation in a fixed cell for the elastic constants (1 atom, 23×23×23 k-mesh, 1 step): 6 s on 4 vCPUs (AMD EPYC)"}, {"method": "rVV10, from the elastic constants", "program": "VASP 6.6.1", "structure_from": "rVV10", "calculation": "Christoffel's equation for sound", "values": {"Debye temperature": 157}, "minus_measured": {"Debye temperature": 5}}, {"method": "vdW-DF-cx, from the elastic constants", "program": "VASP 6.6.1", "structure_from": "vdW-DF-cx", "calculation": "Christoffel's equation for sound", "values": {"Debye temperature": 149}, "minus_measured": {"Debye temperature": -3}}, {"method": "vdW-DF2, from the elastic constants", "program": "VASP 6.6.1", "structure_from": "vdW-DF2", "calculation": "Christoffel's equation for sound", "values": {"Debye temperature": 146}, "minus_measured": {"Debye temperature": -6}}, {"method": "vdW-DF3-opt2, from the elastic constants", "program": "VASP 6.6.1", "structure_from": "vdW-DF3-opt2", "calculation": "Christoffel's equation for sound", "values": {"Debye temperature": 151}, "minus_measured": {"Debye temperature": -1}}], "meta-GGAs": [{"method": "LAK, from the elastic constants", "program": "VASP 6.6.1", "relaxed_again_from": "LAK", "calculation": "Christoffel's equation for sound", "values": {"Debye temperature": 158}, "minus_measured": {"Debye temperature": 6}}, {"method": "MS2, from the elastic constants", "program": "VASP 6.6.1", "relaxed_again_from": "MS2", "calculation": "Christoffel's equation for sound", "values": {"Debye temperature": 154}, "minus_measured": {"Debye temperature": 2}}, {"method": "revTPSS, from the elastic constants", "program": "VASP 6.6.1", "relaxed_again_from": "revTPSS", "calculation": "Christoffel's equation for sound", "values": {"Debye temperature": 154}, "minus_measured": {"Debye temperature": 2}}, {"method": "r²SCAN+D3, from the elastic constants", "program": "our DFT code", "structure_from": "r²SCAN+D3", "calculation": "Christoffel's equation for sound", "values": {"Debye temperature": 161}, "minus_measured": {"Debye temperature": 9}, "vCPU_hours": 0.067, "longest_run": "Our DFT code, r²SCAN+D3 relaxation in a fixed cell for the elastic constants (1 atom, 23×23×23 k-mesh, 1 step): 9 s on 16 vCPUs (Intel Xeon)"}, {"method": "r²SCAN+D4, from the elastic constants", "program": "our DFT code", "structure_from": "r²SCAN+D4", "calculation": "Christoffel's equation for sound", "values": {"Debye temperature": 157}, "minus_measured": {"Debye temperature": 5}, "vCPU_hours": 0.056, "longest_run": "Our DFT code, r²SCAN+D4 relaxation in a fixed cell for the elastic constants (1 atom, 22×22×22 k-mesh, 1 step): 6 s on 16 vCPUs (AMD EPYC)"}, {"method": "r²SCAN+rVV10, from the elastic constants", "program": "our DFT code", "structure_from": "r²SCAN+rVV10", "calculation": "Christoffel's equation for sound", "values": {"Debye temperature": 158}, "minus_measured": {"Debye temperature": 6}, "vCPU_hours": 0.036, "longest_run": "Our DFT code, r²SCAN+rVV10 relaxation in a fixed cell for the elastic constants (1 atom, 22×22×22 k-mesh, 1 step): 4 s on 16 vCPUs (AMD EPYC)"}, {"method": "r²SCAN, from the elastic constants", "program": "our DFT code", "structure_from": "r²SCAN", "calculation": "Christoffel's equation for sound", "values": {"Debye temperature": 157}, "minus_measured": {"Debye temperature": 5}, "vCPU_hours": 0.04, "longest_run": "Our DFT code, r²SCAN relaxation in a fixed cell for the elastic constants (1 atom, 22×22×22 k-mesh, 1 step): 5 s on 16 vCPUs (AMD EPYC)"}, {"method": "r²SCAN, from the elastic constants", "program": "VASP 6.6.1", "relaxed_again_from": "r²SCAN", "calculation": "Christoffel's equation for sound", "values": {"Debye temperature": 156}, "minus_measured": {"Debye temperature": 4}}, {"method": "SCAN, from the elastic constants", "program": "VASP 6.6.1", "structure_from": "SCAN", "calculation": "Christoffel's equation for sound", "values": {"Debye temperature": 147}, "minus_measured": {"Debye temperature": -5}}]}, "without_a_value": [{"methods": ["small strains in a hybrid, on PBE0 in our DFT code"], "why": "It ran, and gave no value of this that we count. Its report says: There are no reliable elastic constants in PBE0. The stiffness against some strain depends too strongly on the k-mesh."}, {"methods": ["small strains in a hybrid, on B3LYP in our DFT code"], "why": "It ran, and gave no value of this that we count. Its report says: There are no reliable elastic constants in B3LYP. The stiffness against some strain depends too strongly on the k-mesh."}, {"methods": ["small strains in a hybrid, on r²SCANh in our DFT code"], "why": "It ran, and gave no value of this that we count. Its report says: There are no reliable elastic constants in r²SCANh. The stiffness against some strain depends too strongly on the k-mesh."}, {"methods": ["small strains in a hybrid, on r²SCAN0 in our DFT code"], "why": "It ran, and gave no value of this that we count. Its report says: There are no reliable elastic constants in r²SCAN0. The stiffness against some strain depends too strongly on the k-mesh."}], "notes_on_the_results": {"notes_on_several_methods": [{"methods": ["LAK, from the elastic constants", "MS2, from the elastic constants", "revTPSS, from the elastic constants", "r²SCAN, from the elastic constants in VASP 6.6.1"], "note": "VASP left the PAW compensation charge out of the functional (LNOAUGXC), except in each run's rough start in PBEsol."}, {"methods": ["LAK, from the elastic constants", "MS2, from the elastic constants", "revTPSS, from the elastic constants", "r²SCAN, from the elastic constants in VASP 6.6.1"]}]}}